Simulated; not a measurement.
{"formula": "AlTi4N3", "space_group": "P6_3/mmc", "property": "stiffness", "units": {"isotropic shear modulus": "GPa", "isotropic Young's modulus": "GPa", "hardness": "GPa"}, "notes": ["Crystals usually soften as they warm, so a modulus that is measured at room temperature tends to lie below the true one at 0 K.", "A hardness depends on the load, and on the sample's defects and grain size.", "The starting structure is a measured one from the Crystallography Open Database, with 16 atoms in the primitive cell.", "A method without structure_from relaxed the crystal itself. Its time sums all of its runs on this crystal, with any search of magnetic orders. A method with structure_from starts from that ground state, whose runs its time leaves out, and so does one with relaxed_again_from, which then relaxes the crystal by its own method. Runs on elements and free atoms, which many crystals share, are mostly left out too. Machines differ, so like runs' times can differ severalfold. K-points are counted before symmetry."], "notes_on_several_methods": [{"methods": ["B3LYP", "PBE0", "r²SCAN0", "r²SCANh"], "note": "With unscreened exchange a metal's shear constants may be further off."}], "caution": "Some of these results are doubtful; see the notes after them.", "measured": [{"quantity": "isotropic shear modulus", "value": 127, "conditions": "at room temperature, by ultrasonic pulse-echo", "source": "Finkel et al., Journal of Applied Physics, 2000"}, {"quantity": "isotropic Young's modulus", "value": 310, "conditions": "at room temperature, by ultrasonic pulse-echo", "source": "Finkel et al., Journal of Applied Physics, 2000"}, {"quantity": "isotropic Poisson's ratio", "value": 0.22, "conditions": "at room temperature, by ultrasonic pulse-echo", "source": "Finkel et al., Journal of Applied Physics, 2000"}, {"quantity": "hardness", "value": 2.5, "conditions": "a Vickers hardness, by indentation, on a polycrystal", "source": "Procopio et al., Metallurgical and Materials Transactions A, 2000"}], "calculated": {"the local density approximation": [{"method": "LDA", "program": "our DFT code", "structure_from": "LDA", "calculation": "small strains", "values": {"isotropic shear modulus": 168, "isotropic Young's modulus": 403, "isotropic Poisson's ratio": 0.201}, "minus_measured": {"isotropic shear modulus": 41, "isotropic Young's modulus": 93, "isotropic Poisson's ratio": -0.019}, "vCPU_hours": 1.1, "longest_run": "Our DFT code, LDA relaxation in a fixed cell for the elastic constants (16 atoms, 1,587 k-points, 5 steps): 94 s on 16 vCPUs (AMD EPYC)"}], "GGAs": [{"method": "AM05", "program": "VASP 6.6.1", "structure_from": "AM05", "calculation": "small strains", "values": {"isotropic shear modulus": 162, "isotropic Young's modulus": 389, "isotropic Poisson's ratio": 0.195}, "minus_measured": {"isotropic shear modulus": 35, "isotropic Young's modulus": 79, "isotropic Poisson's ratio": -0.025}}, {"method": "BLYP", "program": "our DFT code", "structure_from": "BLYP", "calculation": "small strains", "values": {"isotropic shear modulus": 136, "isotropic Young's modulus": 327, "isotropic Poisson's ratio": 0.2}, "minus_measured": {"isotropic shear modulus": 9, "isotropic Young's modulus": 17, "isotropic Poisson's ratio": -0.02}, "vCPU_hours": 1.2, "longest_run": "Our DFT code, BLYP relaxation in a fixed cell for the elastic constants (16 atoms, 1,452 k-points, 4 steps): 2.4 min on 16 vCPUs (Intel Xeon)"}, {"method": "PBE", "program": "our DFT code", "structure_from": "PBE", "calculation": "small strains", "values": {"isotropic shear modulus": 151, "isotropic Young's modulus": 361, "isotropic Poisson's ratio": 0.197}, "minus_measured": {"isotropic shear modulus": 24, "isotropic Young's modulus": 51, "isotropic Poisson's ratio": -0.023}, "vCPU_hours": 1.0, "longest_run": "Our DFT code, PBE relaxation in a fixed cell for the elastic constants (16 atoms, 1,587 k-points, 5 steps): 87 s on 16 vCPUs (AMD EPYC)"}, {"method": "PBEsol", "program": "our DFT code", "structure_from": "PBEsol", "calculation": "small strains", "values": {"isotropic shear modulus": 161, "isotropic Young's modulus": 386, "isotropic Poisson's ratio": 0.197}, "minus_measured": {"isotropic shear modulus": 34, "isotropic Young's modulus": 76, "isotropic Poisson's ratio": -0.023}, "vCPU_hours": 1.1, "longest_run": "Our DFT code, PBEsol relaxation in a fixed cell for the elastic constants (16 atoms, 1,587 k-points, 5 steps): 1.8 min on 16 vCPUs (AMD EPYC)"}, {"method": "revPBE", "program": "our DFT code", "structure_from": "revPBE", "calculation": "small strains", "values": {"isotropic shear modulus": 146, "isotropic Young's modulus": 350, "isotropic Poisson's ratio": 0.194}, "minus_measured": {"isotropic shear modulus": 19, "isotropic Young's modulus": 40, "isotropic Poisson's ratio": -0.026}, "vCPU_hours": 1.1, "longest_run": "Our DFT code, revPBE relaxation in a fixed cell for the elastic constants (16 atoms, 1,452 k-points, 5 steps): 98 s on 16 vCPUs (AMD EPYC)"}, {"method": "RPBE", "program": "our DFT code", "structure_from": "RPBE", "calculation": "small strains", "values": {"isotropic shear modulus": 145, "isotropic Young's modulus": 345, "isotropic Poisson's ratio": 0.193}, "minus_measured": {"isotropic shear modulus": 18, "isotropic Young's modulus": 35, "isotropic Poisson's ratio": -0.027}, "vCPU_hours": 1.1, "longest_run": "Our DFT code, RPBE relaxation in a fixed cell for the elastic constants (16 atoms, 1,452 k-points, 5 steps): 99 s on 16 vCPUs (AMD EPYC)"}], "GGAs with dispersion forces": [{"method": "BEEF-vdW", "program": "VASP 6.6.1", "structure_from": "BEEF-vdW", "calculation": "small strains", "values": {"isotropic shear modulus": 151, "isotropic Young's modulus": 360, "isotropic Poisson's ratio": 0.196}, "minus_measured": {"isotropic shear modulus": 24, "isotropic Young's modulus": 50, "isotropic Poisson's ratio": -0.024}}, {"method": "optB86b-vdW", "program": "VASP 6.6.1", "structure_from": "optB86b-vdW", "calculation": "small strains", "values": {"isotropic shear modulus": 156, "isotropic Young's modulus": 374, "isotropic Poisson's ratio": 0.197}, "minus_measured": {"isotropic shear modulus": 29, "isotropic Young's modulus": 64, "isotropic Poisson's ratio": -0.023}}, {"method": "optB88-vdW", "program": "VASP 6.6.1", "structure_from": "optB88-vdW", "calculation": "small strains", "values": {"isotropic shear modulus": 151, "isotropic Young's modulus": 362, "isotropic Poisson's ratio": 0.199}, "minus_measured": {"isotropic shear modulus": 24, "isotropic Young's modulus": 52, "isotropic Poisson's ratio": -0.021}}, {"method": "PBE+D3", "program": "our DFT code", "structure_from": "PBE+D3", "calculation": "small strains", "values": {"isotropic shear modulus": 164, "isotropic Young's modulus": 391, "isotropic Poisson's ratio": 0.195}, "minus_measured": {"isotropic shear modulus": 37, "isotropic Young's modulus": 81, "isotropic Poisson's ratio": -0.025}, "vCPU_hours": 1.0, "longest_run": "Our DFT code, PBE+D3 relaxation in a fixed cell for the elastic constants (16 atoms, 1,587 k-points, 5 steps): 87 s on 16 vCPUs (AMD EPYC)"}, {"method": "rev-vdW-DF2", "program": "VASP 6.6.1", "structure_from": "rev-vdW-DF2", "calculation": "small strains", "values": {"isotropic shear modulus": 156, "isotropic Young's modulus": 373, "isotropic Poisson's ratio": 0.197}, "minus_measured": {"isotropic shear modulus": 29, "isotropic Young's modulus": 63, "isotropic Poisson's ratio": -0.023}}, {"method": "revPBE+D3", "program": "our DFT code", "structure_from": "revPBE+D3", "calculation": "small strains", "values": {"isotropic shear modulus": 171, "isotropic Young's modulus": 408, "isotropic Poisson's ratio": 0.191}, "minus_measured": {"isotropic shear modulus": 44, "isotropic Young's modulus": 98, "isotropic Poisson's ratio": -0.029}, "vCPU_hours": 1.0, "longest_run": "Our DFT code, revPBE+D3 relaxation in a fixed cell for the elastic constants (16 atoms, 1,587 k-points, 5 steps): 98 s on 16 vCPUs (AMD EPYC)"}, {"method": "rVV10", "program": "VASP 6.6.1", "structure_from": "rVV10", "calculation": "small strains", "values": {"isotropic shear modulus": 148, "isotropic Young's modulus": 354, "isotropic Poisson's ratio": 0.198}, "minus_measured": {"isotropic shear modulus": 21, "isotropic Young's modulus": 44, "isotropic Poisson's ratio": -0.022}}, {"method": "vdW-DF-cx", "program": "VASP 6.6.1", "structure_from": "vdW-DF-cx", "calculation": "small strains", "values": {"isotropic shear modulus": 160, "isotropic Young's modulus": 382, "isotropic Poisson's ratio": 0.197}, "minus_measured": {"isotropic shear modulus": 33, "isotropic Young's modulus": 72, "isotropic Poisson's ratio": -0.023}}, {"method": "vdW-DF2", "program": "VASP 6.6.1", "structure_from": "vdW-DF2", "calculation": "small strains", "values": {"isotropic shear modulus": 134, "isotropic Young's modulus": 321, "isotropic Poisson's ratio": 0.198}, "minus_measured": {"isotropic shear modulus": 7, "isotropic Young's modulus": 11, "isotropic Poisson's ratio": -0.022}}, {"method": "vdW-DF3-opt2", "program": "VASP 6.6.1", "structure_from": "vdW-DF3-opt2", "calculation": "small strains", "values": {"isotropic shear modulus": 157, "isotropic Young's modulus": 376, "isotropic Poisson's ratio": 0.197}, "minus_measured": {"isotropic shear modulus": 30, "isotropic Young's modulus": 66, "isotropic Poisson's ratio": -0.023}}], "meta-GGAs": [{"method": "LAK", "program": "VASP 6.6.1", "structure_from": "LAK", "calculation": "small strains", "values": {"isotropic shear modulus": 163, "isotropic Young's modulus": 388, "isotropic Poisson's ratio": 0.192}, "minus_measured": {"isotropic shear modulus": 36, "isotropic Young's modulus": 78, "isotropic Poisson's ratio": -0.028}}, {"method": "MS2", "program": "VASP 6.6.1", "structure_from": "MS2", "calculation": "small strains", "values": {"isotropic shear modulus": 164, "isotropic Young's modulus": 391, "isotropic Poisson's ratio": 0.195}, "minus_measured": {"isotropic shear modulus": 37, "isotropic Young's modulus": 81, "isotropic Poisson's ratio": -0.025}}, {"method": "OFR2", "program": "VASP 6.6.1", "structure_from": "OFR2", "calculation": "small strains", "values": {"isotropic shear modulus": 162, "isotropic Young's modulus": 387, "isotropic Poisson's ratio": 0.198}, "minus_measured": {"isotropic shear modulus": 35, "isotropic Young's modulus": 77, "isotropic Poisson's ratio": -0.022}}, {"method": "revTPSS", "program": "VASP 6.6.1", "structure_from": "revTPSS", "calculation": "small strains", "values": {"isotropic shear modulus": 160, "isotropic Young's modulus": 382, "isotropic Poisson's ratio": 0.195}, "minus_measured": {"isotropic shear modulus": 33, "isotropic Young's modulus": 72, "isotropic Poisson's ratio": -0.025}}, {"method": "r²SCAN", "program": "our DFT code", "structure_from": "r²SCAN", "calculation": "small strains", "values": {"isotropic shear modulus": 164, "isotropic Young's modulus": 391, "isotropic Poisson's ratio": 0.194}, "minus_measured": {"isotropic shear modulus": 37, "isotropic Young's modulus": 81, "isotropic Poisson's ratio": -0.026}, "vCPU_hours": 1.5, "longest_run": "Our DFT code, r²SCAN relaxation in a fixed cell for the elastic constants (16 atoms, 1,587 k-points, 5 steps): 2.9 min on 16 vCPUs (AMD EPYC)"}, {"method": "r²SCAN", "program": "VASP 6.6.1", "structure_from": "r²SCAN", "calculation": "small strains", "values": {"isotropic shear modulus": 164, "isotropic Young's modulus": 391, "isotropic Poisson's ratio": 0.194}, "minus_measured": {"isotropic shear modulus": 37, "isotropic Young's modulus": 81, "isotropic Poisson's ratio": -0.026}}, {"method": "r²SCAN+D3", "program": "our DFT code", "structure_from": "r²SCAN+D3", "calculation": "small strains", "values": {"isotropic shear modulus": 170, "isotropic Young's modulus": 405, "isotropic Poisson's ratio": 0.193}, "minus_measured": {"isotropic shear modulus": 43, "isotropic Young's modulus": 95, "isotropic Poisson's ratio": -0.027}, "vCPU_hours": 1.7, "longest_run": "Our DFT code, r²SCAN+D3 relaxation in a fixed cell for the elastic constants (16 atoms, 1,587 k-points, 5 steps): 2.1 min on 16 vCPUs (AMD EPYC)"}, {"method": "r²SCAN+D4", "program": "our DFT code", "structure_from": "r²SCAN+D4", "calculation": "small strains", "values": {"isotropic shear modulus": 167, "isotropic Young's modulus": 399, "isotropic Poisson's ratio": 0.192}, "minus_measured": {"isotropic shear modulus": 40, "isotropic Young's modulus": 89, "isotropic Poisson's ratio": -0.028}, "vCPU_hours": 2.1, "longest_run": "Our DFT code, r²SCAN+D4 relaxation in a fixed cell for the elastic constants (16 atoms, 1,587 k-points, 5 steps): 3.8 min on 16 vCPUs (Intel Xeon)"}, {"method": "r²SCAN+rVV10", "program": "our DFT code", "structure_from": "r²SCAN+rVV10", "calculation": "small strains", "values": {"isotropic shear modulus": 166, "isotropic Young's modulus": 397, "isotropic Poisson's ratio": 0.194}, "minus_measured": {"isotropic shear modulus": 39, "isotropic Young's modulus": 87, "isotropic Poisson's ratio": -0.026}, "vCPU_hours": 2.0, "longest_run": "Our DFT code, r²SCAN+rVV10 relaxation in a fixed cell for the elastic constants (16 atoms, 1,587 k-points, 5 steps): 4.2 min on 16 vCPUs (Intel Xeon)"}, {"method": "SCAN", "program": "VASP 6.6.1", "structure_from": "SCAN", "calculation": "small strains", "values": {"isotropic shear modulus": 164, "isotropic Young's modulus": 392, "isotropic Poisson's ratio": 0.194}, "minus_measured": {"isotropic shear modulus": 37, "isotropic Young's modulus": 82, "isotropic Poisson's ratio": -0.026}}], "hybrid functionals": [{"method": "B3LYP", "program": "our DFT code", "structure_from": "B3LYP", "calculation": "small strains in a hybrid", "notes": ["Our DFT code strained the relaxed crystal in B3LYP. Its stresses are corrected for a coarse k-mesh by runs of r²SCAN."], "caution": "Some of these results are doubtful; see the notes after them.", "values": {"isotropic shear modulus": 150, "isotropic Young's modulus": 364, "isotropic Poisson's ratio": 0.208}, "minus_measured": {"isotropic shear modulus": 23, "isotropic Young's modulus": 54, "isotropic Poisson's ratio": -0.012}, "vCPU_hours": 9.2, "longest_run": "Our DFT code, B3LYP relaxation in a fixed cell for the elastic constants (16 atoms, 64 k-points, 6 steps): 6.1 min on 16 vCPUs (Intel Xeon)", "notes_on_the_results": {"notes": ["With 162 k-points on the coarse mesh in place of 64, the bulk and shear moduli are 208 and 154 GPa, and single strains' stiffnesses move by up to 6%."]}}, {"method": "HSE06", "program": "our DFT code", "structure_from": "HSE06", "calculation": "small strains in HSE06", "notes": ["Our DFT code strained the relaxed crystal in HSE06. Its stresses are corrected for a coarse k-mesh by runs of r²SCAN."], "values": {"isotropic shear modulus": 169, "isotropic Young's modulus": 405, "isotropic Poisson's ratio": 0.197}, "minus_measured": {"isotropic shear modulus": 42, "isotropic Young's modulus": 95, "isotropic Poisson's ratio": -0.023}, "vCPU_hours": 8.5, "longest_run": "Our DFT code, HSE06 single point for the elastic constants (16 atoms, 162 k-points): 7.8 min on 16 vCPUs (Intel Xeon)", "notes_on_the_results": {"notes": ["With 162 k-points on the coarse mesh in place of 64, the bulk and shear moduli are 223 and 170 GPa, and single strains' stiffnesses move by up to 2%."]}}, {"method": "HSE06+D3", "program": "our DFT code", "structure_from": "HSE06+D3", "calculation": "small strains in HSE06", "notes": ["Our DFT code strained the relaxed crystal in HSE06+D3. Its stresses are corrected for a coarse k-mesh by runs of r²SCAN+rVV10."], "values": {"isotropic shear modulus": 187, "isotropic Young's modulus": 447, "isotropic Poisson's ratio": 0.194}, "minus_measured": {"isotropic shear modulus": 60, "isotropic Young's modulus": 137, "isotropic Poisson's ratio": -0.026}, "vCPU_hours": 7.4, "longest_run": "Our DFT code, HSE06+D3 single point for the elastic constants (16 atoms, 162 k-points): 6.5 min on 16 vCPUs (AMD EPYC)", "notes_on_the_results": {"notes": ["With 162 k-points on the coarse mesh in place of 64, the bulk and shear moduli are 243 and 188 GPa, and single strains' stiffnesses move by up to 2%."]}}, {"method": "HSEsol", "program": "our DFT code", "structure_from": "HSEsol", "calculation": "small strains in a hybrid", "notes": ["Our DFT code strained the relaxed crystal in HSEsol. Its stresses are corrected for a coarse k-mesh by runs of r²SCAN."], "caution": "Some of these results are doubtful; see the notes after them.", "values": {"isotropic shear modulus": 177, "isotropic Young's modulus": 423, "isotropic Poisson's ratio": 0.197}, "minus_measured": {"isotropic shear modulus": 50, "isotropic Young's modulus": 113, "isotropic Poisson's ratio": -0.023}, "vCPU_hours": 7.8, "longest_run": "Our DFT code, HSEsol relaxation in a fixed cell for the elastic constants (16 atoms, 64 k-points, 6 steps): 4.5 min on 16 vCPUs (AMD EPYC)", "notes_on_the_results": {"notes": ["With 162 k-points on the coarse mesh in place of 64, the bulk and shear moduli are 233 and 178 GPa, and single strains' stiffnesses move by up to 2%."]}}, {"method": "PBE0", "program": "our DFT code", "structure_from": "PBE0", "calculation": "small strains in a hybrid", "notes": ["Our DFT code strained the relaxed crystal in PBE0. Its stresses are corrected for a coarse k-mesh by runs of r²SCAN."], "caution": "Some of these results are doubtful; see the notes after them.", "values": {"isotropic shear modulus": 164, "isotropic Young's modulus": 396, "isotropic Poisson's ratio": 0.208}, "minus_measured": {"isotropic shear modulus": 37, "isotropic Young's modulus": 86, "isotropic Poisson's ratio": -0.012}, "vCPU_hours": 7.6, "longest_run": "Our DFT code, PBE0 single point for the elastic constants (16 atoms, 162 k-points): 4.6 min on 16 vCPUs (AMD EPYC)", "notes_on_the_results": {"notes": ["With 162 k-points on the coarse mesh in place of 64, the bulk and shear moduli are 226 and 168 GPa, and single strains' stiffnesses move by up to 5%."]}}, {"method": "r²SCAN0", "program": "our DFT code", "structure_from": "r²SCAN0", "calculation": "small strains in a hybrid", "notes": ["Our DFT code strained the relaxed crystal in r²SCAN0. Its stresses are corrected for a coarse k-mesh by runs of r²SCAN."], "caution": "Some of these results are doubtful; see the notes after them.", "values": {"isotropic shear modulus": 169, "isotropic Young's modulus": 409, "isotropic Poisson's ratio": 0.208}, "minus_measured": {"isotropic shear modulus": 42, "isotropic Young's modulus": 99, "isotropic Poisson's ratio": -0.012}, "vCPU_hours": 13, "longest_run": "Our DFT code, r²SCAN0 single point for the elastic constants (16 atoms, 162 k-points): 18 min on 16 vCPUs (Intel Xeon)", "notes_on_the_results": {"notes": ["With 162 k-points on the coarse mesh in place of 64, the bulk and shear moduli are 233 and 173 GPa, and single strains' stiffnesses move by up to 4%."]}}, {"method": "r²SCANh", "program": "our DFT code", "structure_from": "r²SCANh", "calculation": "small strains in a hybrid", "notes": ["Our DFT code strained the relaxed crystal in r²SCANh. Its stresses are corrected for a coarse k-mesh by runs of r²SCAN."], "caution": "Some of these results are doubtful; see the notes after them.", "values": {"isotropic shear modulus": 168, "isotropic Young's modulus": 403, "isotropic Poisson's ratio": 0.196}, "minus_measured": {"isotropic shear modulus": 41, "isotropic Young's modulus": 93, "isotropic Poisson's ratio": -0.024}, "vCPU_hours": 6.7, "longest_run": "Our DFT code, r²SCANh relaxation in a fixed cell for the elastic constants (16 atoms, 64 k-points, 6 steps): 4.0 min on 16 vCPUs (AMD EPYC)", "notes_on_the_results": {"notes": ["With 162 k-points on the coarse mesh in place of 64, the bulk and shear moduli are 221 and 170 GPa, and single strains' stiffnesses move by up to 2%."]}}]}, "notes_on_the_results": {"notes_on_several_methods": [{"methods": ["B3LYP", "HSEsol", "PBE0", "r²SCAN0", "r²SCANh"], "note": "r²SCAN has next to no gap there, so that correction is rough."}]}}